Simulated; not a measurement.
{"formula": "V2AlC", "space_group": "P6_3/mmc", "property": "stiffness", "units": {"bulk modulus": "GPa", "isotropic shear modulus": "GPa"}, "notes": ["Crystals usually soften as they warm, so a modulus that is measured at room temperature tends to lie below the true one at 0 K.", "The starting structure is a calculated one from the Materials Project, with 8 atoms in the primitive cell.", "A method without structure_from relaxed the crystal itself. Its time sums all of its runs on this crystal, with any search of magnetic orders. A method with structure_from starts from that ground state, whose runs its time leaves out, and so does one with relaxed_again_from, which then relaxes the crystal by its own method. Runs on elements and free atoms, which many crystals share, are mostly left out too. Machines differ, so like runs' times can differ severalfold. K-points are counted before symmetry."], "notes_on_several_methods": [{"methods": ["B3LYP", "PBE0", "r²SCAN0", "r²SCANh"], "note": "With unscreened exchange a metal's shear constants may be further off."}, {"methods": ["B3LYP", "HSE06", "HSE06+D3", "HSEsol", "PBE0", "r²SCAN0", "r²SCANh"], "note": "Those differ slightly, which adds to the error of any difference between the runs, and can by itself fail a check."}], "caution": "Some of these results are doubtful; see the notes after them.", "measured": [{"quantity": "bulk modulus", "value": 201, "conditions": "by compression in a diamond-anvil cell", "source": "Manoun et al., Physical Review B, 2006"}, {"quantity": "isotropic shear modulus", "value": 116, "conditions": "by ultrasonic pulse echo, on a polycrystal", "source": "Hettinger et al., Physical Review B, 2005"}], "calculated": {"learned potentials": [{"method": "PET-MAD, Reuss's bound at 300 K, on a structure that the potential relaxed and DFT didn't", "program": "the learned potential PET-MAD", "relaxed_again_from": "r²SCAN", "calculation": "quasi-harmonic phonons in a learned potential", "values": {"bulk modulus": 160}, "details": {"bulk modulus": "and 164.1 at 0 K without vibrations"}, "minus_measured": {"bulk modulus": -41}, "vCPU_hours": 0.15, "longest_run": "The learned potential PET-MAD, relaxation, and quasi-harmonic phonons in supercells (8-atom unit cell): 1.9 min on 4 vCPUs (AMD EPYC)"}, {"method": "PET-OMAD, Reuss's bound at 300 K, on a structure that the potential relaxed and DFT didn't", "program": "the learned potential PET-OMAD", "relaxed_again_from": "r²SCAN", "calculation": "quasi-harmonic phonons in a learned potential", "values": {"bulk modulus": 161}, "details": {"bulk modulus": "and 167.6 at 0 K without vibrations"}, "minus_measured": {"bulk modulus": -40}, "vCPU_hours": 0.14, "longest_run": "The learned potential PET-OMAD, relaxation, and quasi-harmonic phonons in supercells (8-atom unit cell): 1.9 min on 4 vCPUs (AMD EPYC)"}, {"method": "PET-OMat, Reuss's bound at 300 K, on a structure that the potential relaxed and DFT didn't", "program": "the learned potential PET-OMat", "relaxed_again_from": "r²SCAN", "calculation": "quasi-harmonic phonons in a learned potential", "values": {"bulk modulus": 154}, "details": {"bulk modulus": "and 162.0 at 0 K without vibrations"}, "minus_measured": {"bulk modulus": -47}, "vCPU_hours": 0.17, "longest_run": "The learned potential PET-OMat, relaxation, and quasi-harmonic phonons in supercells (8-atom unit cell): 2.4 min on 4 vCPUs (AMD EPYC)"}], "the local density approximation": [{"method": "LDA", "program": "our DFT code", "structure_from": "LDA", "calculation": "small strains", "values": {"bulk modulus": 194, "isotropic shear modulus": 147}, "minus_measured": {"bulk modulus": -7, "isotropic shear modulus": 31}, "vCPU_hours": 0.78, "longest_run": "Our DFT code, LDA relaxation in a fixed cell for the elastic constants (8 atoms, 3,456 k-points, 4 steps): 99 s on 16 vCPUs (Intel Xeon)"}], "GGAs": [{"method": "AM05", "program": "VASP 6.6.1", "structure_from": "AM05", "calculation": "small strains", "values": {"bulk modulus": 185, "isotropic shear modulus": 143}, "minus_measured": {"bulk modulus": -16, "isotropic shear modulus": 27}}, {"method": "BLYP", "program": "our DFT code", "structure_from": "BLYP", "calculation": "small strains", "values": {"bulk modulus": 154, "isotropic shear modulus": 117}, "minus_measured": {"bulk modulus": -47, "isotropic shear modulus": 1}, "vCPU_hours": 0.76, "longest_run": "Our DFT code, BLYP relaxation in a fixed cell for the elastic constants (8 atoms, 3,174 k-points, 5 steps): 67 s on 16 vCPUs (Intel Xeon)"}, {"method": "PBE", "program": "our DFT code", "structure_from": "PBE", "calculation": "small strains", "values": {"bulk modulus": 172, "isotropic shear modulus": 133}, "minus_measured": {"bulk modulus": -29, "isotropic shear modulus": 17}, "vCPU_hours": 0.44, "longest_run": "Our DFT code, PBE relaxation in a fixed cell for the elastic constants (8 atoms, 3,174 k-points, 5 steps): 49 s on 16 vCPUs (Intel Xeon)"}, {"method": "PBEsol", "program": "our DFT code", "structure_from": "PBEsol", "calculation": "small strains", "values": {"bulk modulus": 184, "isotropic shear modulus": 142}, "minus_measured": {"bulk modulus": -17, "isotropic shear modulus": 26}, "vCPU_hours": 0.82, "longest_run": "Our DFT code, PBEsol relaxation in a fixed cell for the elastic constants (8 atoms, 3,174 k-points, 4 steps): 1.9 min on 16 vCPUs (Intel Xeon)"}, {"method": "PBEsol, Reuss's bound at 300 K, on the crystal relaxed again in that", "program": "Our DFT code; the learned potential PET-OMAD; the learned potential PET-MAD; the learned potential PET-OMat", "relaxed_again_from": "r²SCAN", "calculation": "quasi-harmonic phonons", "notes": ["Learned potentials only chose its wavevectors and screened its stability."], "values": {"bulk modulus": 177}, "details": {"bulk modulus": "and 183.5 at 0 K without vibrations"}, "minus_measured": {"bulk modulus": -24}, "vCPU_hours": 2.2, "longest_run": "Our DFT code, PBEsol single point (32 atoms, 72 k-points): 43 s on 16 vCPUs (AMD EPYC)"}, {"method": "revPBE", "program": "our DFT code", "structure_from": "revPBE", "calculation": "small strains", "values": {"bulk modulus": 166, "isotropic shear modulus": 129}, "minus_measured": {"bulk modulus": -35, "isotropic shear modulus": 13}, "vCPU_hours": 0.33, "longest_run": "Our DFT code, revPBE relaxation in a fixed cell for the elastic constants (8 atoms, 2,645 k-points, 4 steps): 32 s on 16 vCPUs (AMD EPYC)"}, {"method": "RPBE", "program": "our DFT code", "structure_from": "RPBE", "calculation": "small strains", "values": {"bulk modulus": 164, "isotropic shear modulus": 128}, "minus_measured": {"bulk modulus": -37, "isotropic shear modulus": 12}, "vCPU_hours": 0.48, "longest_run": "Our DFT code, RPBE relaxation in a fixed cell for the elastic constants (8 atoms, 2,645 k-points, 5 steps): 49 s on 16 vCPUs (Intel Xeon)"}], "GGAs with dispersion forces": [{"method": "BEEF-vdW", "program": "VASP 6.6.1", "structure_from": "BEEF-vdW", "calculation": "small strains", "values": {"bulk modulus": 174, "isotropic shear modulus": 132}, "minus_measured": {"bulk modulus": -27, "isotropic shear modulus": 16}}, {"method": "optB86b-vdW", "program": "VASP 6.6.1", "structure_from": "optB86b-vdW", "calculation": "small strains", "values": {"bulk modulus": 178, "isotropic shear modulus": 135}, "minus_measured": {"bulk modulus": -23, "isotropic shear modulus": 19}}, {"method": "optB88-vdW", "program": "VASP 6.6.1", "structure_from": "optB88-vdW", "calculation": "small strains", "values": {"bulk modulus": 172, "isotropic shear modulus": 129}, "minus_measured": {"bulk modulus": -29, "isotropic shear modulus": 13}}, {"method": "PBE+D3", "program": "our DFT code", "structure_from": "PBE+D3", "calculation": "small strains", "values": {"bulk modulus": 189, "isotropic shear modulus": 144}, "minus_measured": {"bulk modulus": -12, "isotropic shear modulus": 28}, "vCPU_hours": 0.6, "longest_run": "Our DFT code, PBE+D3 relaxation in a fixed cell for the elastic constants (8 atoms, 3,456 k-points, 4 steps): 61 s on 16 vCPUs (Intel Xeon)"}, {"method": "rev-vdW-DF2", "program": "VASP 6.6.1", "structure_from": "rev-vdW-DF2", "calculation": "small strains", "values": {"bulk modulus": 177, "isotropic shear modulus": 135}, "minus_measured": {"bulk modulus": -24, "isotropic shear modulus": 19}}, {"method": "revPBE+D3", "program": "our DFT code", "structure_from": "revPBE+D3", "calculation": "small strains", "values": {"bulk modulus": 197, "isotropic shear modulus": 150}, "minus_measured": {"bulk modulus": -4, "isotropic shear modulus": 34}, "vCPU_hours": 0.49, "longest_run": "Our DFT code, revPBE+D3 relaxation in a fixed cell for the elastic constants (8 atoms, 3,456 k-points, 4 steps): 48 s on 16 vCPUs (AMD EPYC)"}, {"method": "rVV10", "program": "VASP 6.6.1", "structure_from": "rVV10", "calculation": "small strains", "values": {"bulk modulus": 173, "isotropic shear modulus": 130}, "minus_measured": {"bulk modulus": -28, "isotropic shear modulus": 14}}, {"method": "vdW-DF-cx", "program": "VASP 6.6.1", "structure_from": "vdW-DF-cx", "calculation": "small strains", "values": {"bulk modulus": 181, "isotropic shear modulus": 138}, "minus_measured": {"bulk modulus": -20, "isotropic shear modulus": 22}}, {"method": "vdW-DF2", "program": "VASP 6.6.1", "structure_from": "vdW-DF2", "calculation": "small strains", "values": {"bulk modulus": 154, "isotropic shear modulus": 115}, "minus_measured": {"bulk modulus": -47, "isotropic shear modulus": -1}}, {"method": "vdW-DF3-opt2", "program": "VASP 6.6.1", "structure_from": "vdW-DF3-opt2", "calculation": "small strains", "values": {"bulk modulus": 179, "isotropic shear modulus": 136}, "minus_measured": {"bulk modulus": -22, "isotropic shear modulus": 20}}], "meta-GGAs": [{"method": "LAK", "program": "VASP 6.6.1", "structure_from": "LAK", "calculation": "small strains", "values": {"bulk modulus": 187, "isotropic shear modulus": 138}, "minus_measured": {"bulk modulus": -14, "isotropic shear modulus": 22}}, {"method": "MS2", "program": "VASP 6.6.1", "structure_from": "MS2", "calculation": "small strains", "values": {"bulk modulus": 185, "isotropic shear modulus": 137}, "minus_measured": {"bulk modulus": -16, "isotropic shear modulus": 21}}, {"method": "OFR2", "program": "VASP 6.6.1", "structure_from": "OFR2", "calculation": "small strains", "values": {"bulk modulus": 185, "isotropic shear modulus": 136}, "minus_measured": {"bulk modulus": -16, "isotropic shear modulus": 20}}, {"method": "revTPSS", "program": "VASP 6.6.1", "structure_from": "revTPSS", "calculation": "small strains", "values": {"bulk modulus": 184, "isotropic shear modulus": 140}, "minus_measured": {"bulk modulus": -17, "isotropic shear modulus": 24}}, {"method": "r²SCAN", "program": "our DFT code", "structure_from": "r²SCAN", "calculation": "small strains", "values": {"bulk modulus": 186, "isotropic shear modulus": 139}, "minus_measured": {"bulk modulus": -15, "isotropic shear modulus": 23}, "vCPU_hours": 0.13, "H100_GPU_hours": 0.022, "longest_run": "Our DFT code, r²SCAN relaxation in a fixed cell for the elastic constants (8 atoms, 3,174 k-points, 3 steps): 62 s on 4 vCPUs (Intel Xeon 6975P-C)"}, {"method": "r²SCAN", "program": "VASP 6.6.1", "structure_from": "r²SCAN", "calculation": "small strains", "values": {"bulk modulus": 186, "isotropic shear modulus": 138}, "minus_measured": {"bulk modulus": -15, "isotropic shear modulus": 22}}, {"method": "r²SCAN+D3", "program": "our DFT code", "structure_from": "r²SCAN+D3", "calculation": "small strains", "values": {"bulk modulus": 194, "isotropic shear modulus": 144}, "minus_measured": {"bulk modulus": -7, "isotropic shear modulus": 28}, "vCPU_hours": 0.89, "longest_run": "Our DFT code, r²SCAN+D3 relaxation in a fixed cell for the elastic constants (8 atoms, 3,456 k-points, 4 steps): 95 s on 16 vCPUs (Intel Xeon)"}, {"method": "r²SCAN+D4", "program": "our DFT code", "structure_from": "r²SCAN+D4", "calculation": "small strains", "values": {"bulk modulus": 190, "isotropic shear modulus": 141}, "minus_measured": {"bulk modulus": -11, "isotropic shear modulus": 25}, "vCPU_hours": 0.74, "longest_run": "Our DFT code, r²SCAN+D4 relaxation in a fixed cell for the elastic constants (8 atoms, 3,174 k-points, 4 steps): 79 s on 16 vCPUs (AMD EPYC)"}, {"method": "r²SCAN+rVV10", "program": "our DFT code", "structure_from": "r²SCAN+rVV10", "calculation": "small strains", "values": {"bulk modulus": 189, "isotropic shear modulus": 140}, "minus_measured": {"bulk modulus": -12, "isotropic shear modulus": 24}, "vCPU_hours": 0.87, "longest_run": "Our DFT code, r²SCAN+rVV10 relaxation in a fixed cell for the elastic constants (8 atoms, 3,174 k-points, 4 steps): 84 s on 16 vCPUs (Intel Xeon)"}, {"method": "r²SCAN, Reuss's bound at 300 K", "program": "Our DFT code; the learned potential PET-OMAD; the learned potential PET-MAD; the learned potential PET-OMat", "structure_from": "r²SCAN", "calculation": "quasi-harmonic phonons", "notes": ["Learned potentials only chose its wavevectors and screened its stability."], "values": {"bulk modulus": 178}, "details": {"bulk modulus": "and 185.3 at 0 K without vibrations"}, "minus_measured": {"bulk modulus": -23}, "vCPU_hours": 4.8, "longest_run": "Our DFT code, r²SCAN single point (32 atoms, 72 k-points): 2.6 min on 16 vCPUs (Intel Xeon)"}, {"method": "SCAN", "program": "VASP 6.6.1", "structure_from": "SCAN", "calculation": "small strains", "values": {"bulk modulus": 189, "isotropic shear modulus": 137}, "minus_measured": {"bulk modulus": -12, "isotropic shear modulus": 21}}], "hybrid functionals": [{"method": "B3LYP", "program": "our DFT code", "structure_from": "B3LYP", "calculation": "small strains in a hybrid", "notes": ["Our DFT code strained the relaxed crystal in B3LYP. Its stresses are corrected for a coarse k-mesh by runs of r²SCAN."], "caution": "Some of these results are doubtful; see the notes after them.", "values": {"bulk modulus": 180, "isotropic shear modulus": 133}, "minus_measured": {"bulk modulus": -21, "isotropic shear modulus": 17}, "vCPU_hours": 4.0, "longest_run": "Our DFT code, B3LYP single point for the elastic constants (8 atoms, 300 k-points): 3.0 min on 16 vCPUs (AMD EPYC)", "notes_on_the_results": {"notes": ["With 300 k-points on the coarse mesh in place of 162, the bulk and shear moduli are 180 and 131 GPa, and single strains' stiffnesses move by up to 2%."]}}, {"method": "HSE06", "program": "our DFT code", "structure_from": "HSE06", "calculation": "small strains in HSE06", "notes": ["Our DFT code strained the relaxed crystal in HSE06. Its stresses are corrected for a coarse k-mesh by runs of r²SCAN."], "caution": "Some of these results are doubtful; see the notes after them.", "values": {"bulk modulus": 196, "isotropic shear modulus": 139}, "minus_measured": {"bulk modulus": -5, "isotropic shear modulus": 23}, "vCPU_hours": 4.7, "longest_run": "Our DFT code, HSE06 relaxation in a fixed cell for the elastic constants (8 atoms, 162 k-points, 4 steps): 3.5 min on 16 vCPUs (Intel Xeon)", "notes_on_the_results": {"notes": ["With 300 k-points on the coarse mesh in place of 162, the bulk and shear moduli are 196 and 138 GPa, and single strains' stiffnesses move by up to 1%."]}}, {"method": "HSE06+D3", "program": "our DFT code", "structure_from": "HSE06+D3", "calculation": "small strains in HSE06", "notes": ["Our DFT code strained the relaxed crystal in HSE06+D3. Its stresses are corrected for a coarse k-mesh by runs of r²SCAN+rVV10."], "caution": "Some of these results are doubtful; see the notes after them.", "values": {"bulk modulus": 217, "isotropic shear modulus": 150}, "minus_measured": {"bulk modulus": 16, "isotropic shear modulus": 34}, "vCPU_hours": 4.7, "longest_run": "Our DFT code, HSE06+D3 relaxation in a fixed cell for the elastic constants (8 atoms, 162 k-points, 4 steps): 3.0 min on 16 vCPUs (Intel Xeon)", "notes_on_the_results": {"notes": ["With 300 k-points on the coarse mesh in place of 162, the bulk and shear moduli are 217 and 151 GPa, and single strains' stiffnesses move by up to 1%."]}}, {"method": "HSEsol", "program": "our DFT code", "structure_from": "HSEsol", "calculation": "small strains in a hybrid", "notes": ["Our DFT code strained the relaxed crystal in HSEsol. Its stresses are corrected for a coarse k-mesh by runs of r²SCAN."], "caution": "Some of these results are doubtful; see the notes after them.", "values": {"bulk modulus": 205, "isotropic shear modulus": 147}, "minus_measured": {"bulk modulus": 4, "isotropic shear modulus": 31}, "vCPU_hours": 4.8, "longest_run": "Our DFT code, r²SCAN relaxation in a fixed cell for the elastic constants (8 atoms, 3,456 k-points, 4 steps): 2.7 min on 16 vCPUs (Intel Xeon)", "notes_on_the_results": {"notes": ["With 300 k-points on the coarse mesh in place of 162, the bulk and shear moduli are 205 and 146 GPa, and single strains' stiffnesses move by up to 1%."]}}, {"method": "PBE0", "program": "our DFT code", "structure_from": "PBE0", "calculation": "small strains in a hybrid", "notes": ["Our DFT code strained the relaxed crystal in PBE0. Its stresses are corrected for a coarse k-mesh by runs of r²SCAN."], "caution": "Some of these results are doubtful; see the notes after them.", "values": {"bulk modulus": 200, "isotropic shear modulus": 148}, "minus_measured": {"bulk modulus": -1, "isotropic shear modulus": 32}, "vCPU_hours": 4.9, "longest_run": "Our DFT code, PBE0 relaxation in a fixed cell for the elastic constants (8 atoms, 162 k-points, 3 steps): 2.8 min on 16 vCPUs (AMD EPYC)", "notes_on_the_results": {"notes": ["With 300 k-points on the coarse mesh in place of 162, the bulk and shear moduli are 200 and 147 GPa, and single strains' stiffnesses move by up to 4%."]}}, {"method": "r²SCAN0", "program": "our DFT code", "structure_from": "r²SCAN0", "calculation": "small strains in a hybrid", "notes": ["Our DFT code strained the relaxed crystal in r²SCAN0. Its stresses are corrected for a coarse k-mesh by runs of r²SCAN."], "caution": "Some of these results are doubtful; see the notes after them.", "values": {"bulk modulus": 208, "isotropic shear modulus": 142}, "minus_measured": {"bulk modulus": 7, "isotropic shear modulus": 26}, "vCPU_hours": 5.9, "longest_run": "Our DFT code, r²SCAN0 relaxation in a fixed cell for the elastic constants (8 atoms, 162 k-points, 5 steps): 3.8 min on 16 vCPUs (AMD EPYC)", "notes_on_the_results": {"notes": ["With 300 k-points on the coarse mesh in place of 162, the bulk and shear moduli are 207 and 137 GPa, and single strains' stiffnesses move by up to 12%."]}}, {"method": "r²SCANh", "program": "our DFT code", "structure_from": "r²SCANh", "calculation": "small strains in a hybrid", "notes": ["Our DFT code strained the relaxed crystal in r²SCANh. Its stresses are corrected for a coarse k-mesh by runs of r²SCAN."], "caution": "Some of these results are doubtful; see the notes after them.", "values": {"bulk modulus": 195, "isotropic shear modulus": 140}, "minus_measured": {"bulk modulus": -6, "isotropic shear modulus": 24}, "vCPU_hours": 4.5, "longest_run": "Our DFT code, r²SCANh relaxation in a fixed cell for the elastic constants (8 atoms, 162 k-points, 4 steps): 2.7 min on 16 vCPUs (Intel Xeon)", "notes_on_the_results": {"notes": ["With 300 k-points on the coarse mesh in place of 162, the bulk and shear moduli are 195 and 140 GPa, and single strains' stiffnesses move by up to 2%."]}}], "the RPA": [{"method": "RPA", "program": "VASP 6.6.1; our DFT code", "structure_from": "r²SCAN", "calculation": "the RPA on the bulk modulus", "uncertainty_of_the_calculation": {"bulk modulus": 14}, "values": {"bulk modulus": 168}, "minus_measured": {"bulk modulus": -33}}]}, "without_a_value": [{"methods": ["AFQMC on the volume, on r²SCAN in our DFT code"], "why": "Our set-up doesn't run it: As it's set up here, AFQMC walks closed shells at one k-point, so it takes only an insulator without moments, and this crystal isn't one."}, {"methods": ["small strains, on PBE+U in our DFT code"], "why": "Our set-up doesn't run it: It has no ground state to start from. PBE+U's Hubbard U and elements' energies were fitted to oxides, and don't hold in an alloy."}], "notes_on_the_results": {"notes_on_several_methods": [{"methods": ["B3LYP", "HSE06", "HSE06+D3", "HSEsol", "PBE0", "r²SCAN0", "r²SCANh"], "note": "r²SCAN has next to no gap there, so that correction is rough."}]}}